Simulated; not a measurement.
{"formula": "PbSe", "space_group": "Fm-3m", "property": "thermal expansion", "units": {"linear thermal expansion": "10⁻⁶/K"}, "notes": ["The starting structure is a measured one from the Crystallography Open Database, with 2 atoms in the primitive cell.", "A method without structure_from relaxed the crystal itself. Its time sums all of its runs on this crystal, with any search of magnetic orders. A method with structure_from starts from that ground state, whose runs its time leaves out, and so does one with relaxed_again_from, which then relaxes the crystal by its own method. Runs on elements and free atoms, which many crystals share, are mostly left out too. Machines differ, so like runs' times can differ severalfold. K-points are counted before symmetry."], "notes_on_several_methods": [{"methods": "all", "note": "This first-order formula was chosen here over the full quasi-harmonic one because it matched measured expansions better, and this crystal may have been among those compared."}], "measured": [{"quantity": "linear thermal expansion", "value": 19.4, "conditions": "at room temperature", "source": "quoted by Shi et al., Applied Physics Letters, 2000"}, {"quantity": "Grüneisen parameter", "value": 2, "conditions": "at 298 K, by neutron diffraction, on a powder", "source": "Knight et al., Materials Advances, 2022"}], "calculated": {"learned potentials": [{"method": "PET-OMAD, quasi-harmonic to first order, on a structure that the potential relaxed and DFT didn't, at 300 K", "program": "the learned potential PET-OMAD", "relaxed_again_from": "r²SCAN+rVV10", "calculation": "quasi-harmonic phonons in a learned potential", "values": {"linear thermal expansion": 23.1, "Grüneisen parameter": 2.29}, "minus_measured": {"linear thermal expansion": 3.7, "Grüneisen parameter": 0.29}, "vCPU_hours": 0.047, "longest_run": "The learned potential PET-OMAD, relaxation, and quasi-harmonic phonons in supercells (2-atom unit cell): 31 s on 4 vCPUs (AMD EPYC)"}, {"method": "PET-OMat, quasi-harmonic to first order, on a structure that the potential relaxed and DFT didn't, at 300 K", "program": "the learned potential PET-OMat", "relaxed_again_from": "r²SCAN+rVV10", "calculation": "quasi-harmonic phonons in a learned potential", "values": {"linear thermal expansion": 24.8, "Grüneisen parameter": 2.48}, "minus_measured": {"linear thermal expansion": 5.4, "Grüneisen parameter": 0.48}, "vCPU_hours": 0.047, "longest_run": "The learned potential PET-OMat, relaxation, and quasi-harmonic phonons in supercells (2-atom unit cell): 31 s on 4 vCPUs (AMD EPYC)"}], "GGAs": [{"method": "PBEsol, quasi-harmonic to first order, at 300 K, on the crystal relaxed again in that", "program": "The DFT code; the learned potential PET-OMAD; the learned potential PET-MAD; the learned potential PET-OMat", "relaxed_again_from": "r²SCAN+rVV10", "calculation": "quasi-harmonic phonons", "notes": ["Learned potentials only chose its wavevectors and screened its stability."], "values": {"linear thermal expansion": 19.0, "Grüneisen parameter": 2.11}, "minus_measured": {"linear thermal expansion": -0.4, "Grüneisen parameter": 0.11}, "vCPU_hours": 4.7, "longest_run": "PBEsol single point (12 atoms, 180 k-points): 73 s on 16 vCPUs (Intel Xeon)"}], "meta-GGAs": [{"method": "r²SCAN+rVV10, quasi-harmonic to first order, at 300 K", "program": "The DFT code; the learned potential PET-OMAD; the learned potential PET-MAD; the learned potential PET-OMat", "structure_from": "r²SCAN+rVV10", "calculation": "quasi-harmonic phonons", "notes": ["Learned potentials only chose its wavevectors and screened its stability."], "values": {"linear thermal expansion": 20.4, "Grüneisen parameter": 2.33}, "minus_measured": {"linear thermal expansion": 1.0, "Grüneisen parameter": 0.33}, "vCPU_hours": 22, "longest_run": "r²SCAN+rVV10 single point (12 atoms, 160 k-points): 6.0 min on 16 vCPUs (Intel Xeon)"}]}, "without_a_value": [{"methods": ["quasi-harmonic phonons in a learned potential (potential: PET-MAD)"], "why": "It ran, and gave no value of this that we count. Its report says: The expansion isn't settled, since some modes change so steeply with strain that the approximation fails by 300 K, as it does near a soft mode or in a very anharmonic crystal."}]}